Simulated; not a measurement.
{"formula": "Ca3Cr2Si3O12", "space_group": "Ia-3d", "property": "sound and Debye temperature", "units": {"longitudinal speed of sound": "km/s", "transverse speed of sound": "km/s", "Debye temperature": "K"}, "notes": ["The starting structure is a measured one from the Crystallography Open Database, with 80 atoms in the primitive cell.", "Each ground state has the lowest of a few collinear magnetic orders, which needn't be the real crystal's.", "A method without structure_from relaxed the crystal itself. Its time sums all of its runs on this crystal, with any search of magnetic orders. A method with structure_from starts from that ground state, whose runs its time leaves out, and so does one with relaxed_again_from, which then relaxes the crystal by its own method. Runs on elements and free atoms, which many crystals share, are mostly left out too. Machines differ, so like runs' times can differ severalfold. K-points are counted before symmetry."], "measured": [{"quantity": "longitudinal speed of sound", "value": 8.6, "conditions": "at room temperature, by Brillouin scattering", "source": "quoted by Conrad et al., American Mineralogist, 1999"}, {"quantity": "transverse speed of sound", "value": 4.89, "conditions": "at room temperature, by Brillouin scattering", "source": "quoted by Conrad et al., American Mineralogist, 1999"}, {"quantity": "Debye temperature", "value": 733, "conditions": "from the elastic constants, on a single crystal", "source": "assessed by Robie, USGS Open-File Report 88-663, 1988"}], "calculated": {"hybrid functionals": [{"method": "B3LYP, from the polycrystal's moduli", "program": "dft", "structure_from": "B3LYP", "calculation": "small strains in a hybrid", "magnetic_order_of_its_ground_state": "antiferromagnetic", "notes": ["The DFT code strained the relaxed crystal in B3LYP. Its stresses aren't corrected for its coarse k-mesh, since we make no such correction for a magnetic insulator."], "values": {"Debye temperature": 741}, "minus_measured": {"Debye temperature": 8}, "vCPU_hours": 1.1, "longest_run": "B3LYP relaxation in a fixed cell for the elastic constants (80 atoms, 2 k-points, spin-polarised, 5 steps): 1.8 min on 16 vCPUs (AMD EPYC)"}, {"method": "HSE06+D3, from the polycrystal's moduli", "program": "dft", "structure_from": "HSE06+D3", "calculation": "small strains in HSE06", "magnetic_order_of_its_ground_state": "antiferromagnetic", "notes": ["The DFT code strained the relaxed crystal in HSE06+D3. Its stresses aren't corrected for its coarse k-mesh, since we make no such correction for a magnetic insulator."], "values": {"Debye temperature": 759}, "minus_measured": {"Debye temperature": 26}, "vCPU_hours": 1.1, "longest_run": "HSE06+D3 relaxation in a fixed cell for the elastic constants (80 atoms, 2 k-points, spin-polarised, 5 steps): 86 s on 16 vCPUs (AMD EPYC)"}, {"method": "HSE06, from the polycrystal's moduli", "program": "dft", "structure_from": "HSE06", "calculation": "small strains in HSE06", "magnetic_order_of_its_ground_state": "antiferromagnetic", "notes": ["The DFT code strained the relaxed crystal in HSE06. Its stresses aren't corrected for its coarse k-mesh, since we make no such correction for a magnetic insulator."], "values": {"Debye temperature": 747}, "minus_measured": {"Debye temperature": 14}, "vCPU_hours": 0.81, "longest_run": "HSE06 relaxation in a fixed cell for the elastic constants (80 atoms, 2 k-points, spin-polarised, 5 steps): 67 s on 16 vCPUs (AMD EPYC)"}, {"method": "HSEsol, from the polycrystal's moduli", "program": "dft", "structure_from": "HSEsol", "calculation": "small strains in a hybrid", "magnetic_order_of_its_ground_state": "antiferromagnetic", "notes": ["The DFT code strained the relaxed crystal in HSEsol. Its stresses aren't corrected for its coarse k-mesh, since we make no such correction for a magnetic insulator."], "values": {"Debye temperature": 757}, "minus_measured": {"Debye temperature": 24}, "vCPU_hours": 16, "longest_run": "HSEsol relaxation in a fixed cell for the elastic constants (80 atoms, 2 k-points, spin-polarised, 6 steps): 27 min on 16 vCPUs (AMD EPYC)"}, {"method": "PBE0, from the polycrystal's moduli", "program": "dft", "structure_from": "PBE0", "calculation": "small strains in a hybrid", "magnetic_order_of_its_ground_state": "antiferromagnetic", "notes": ["The DFT code strained the relaxed crystal in PBE0. Its stresses aren't corrected for its coarse k-mesh, since we make no such correction for a magnetic insulator."], "values": {"Debye temperature": 748}, "minus_measured": {"Debye temperature": 15}, "vCPU_hours": 1.2, "longest_run": "PBE0 relaxation in a fixed cell for the elastic constants (80 atoms, 2 k-points, spin-polarised, 5 steps): 99 s on 16 vCPUs (AMD EPYC)"}, {"method": "r²SCAN0, from the polycrystal's moduli", "program": "dft", "structure_from": "r²SCAN0", "calculation": "small strains in a hybrid", "magnetic_order_of_its_ground_state": "antiferromagnetic, undecided", "notes": ["The DFT code strained the relaxed crystal in r²SCAN0. Its stresses aren't corrected for its coarse k-mesh, since we make no such correction for a magnetic insulator."], "values": {"Debye temperature": 771}, "minus_measured": {"Debye temperature": 38}, "vCPU_hours": 1.1, "longest_run": "r²SCAN0 relaxation in a fixed cell for the elastic constants (80 atoms, 2 k-points, spin-polarised, 6 steps): 92 s on 16 vCPUs (AMD EPYC)"}, {"method": "r²SCANh, from the polycrystal's moduli", "program": "dft", "structure_from": "r²SCANh", "calculation": "small strains in a hybrid", "magnetic_order_of_its_ground_state": "antiferromagnetic", "notes": ["The DFT code strained the relaxed crystal in r²SCANh. Its stresses aren't corrected for its coarse k-mesh, since we make no such correction for a magnetic insulator."], "values": {"Debye temperature": 757}, "minus_measured": {"Debye temperature": 24}, "vCPU_hours": 0.77, "longest_run": "r²SCANh relaxation in a fixed cell for the elastic constants (80 atoms, 2 k-points, spin-polarised, 5 steps): 69 s on 16 vCPUs (AMD EPYC)"}]}}